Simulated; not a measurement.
{"formula": "CaMoO4", "space_group": "I4_1/a", "property": "thermal expansion", "units": {"linear thermal expansion along c": "10⁻⁶/K", "linear thermal expansion in the basal plane": "10⁻⁶/K"}, "notes": ["The starting structure is a measured one from the Crystallography Open Database, with 12 atoms in the primitive cell.", "A method without structure_from relaxed the crystal itself. Its time sums all of its runs on this crystal, with any search of magnetic orders. A method with structure_from starts from that ground state, whose runs its time leaves out, and so does one with relaxed_again_from, which then relaxes the crystal by its own method. Runs on elements and free atoms, which many crystals share, are mostly left out too. Machines differ, so like runs' times can differ severalfold. K-points are counted before symmetry."], "notes_on_several_methods": [{"methods": "all", "note": "This first-order formula was chosen here over the full quasi-harmonic one because it matched measured expansions better, and this crystal may have been among those compared."}], "measured": [{"quantity": "linear thermal expansion along c", "value": 22.8, "conditions": "along c, from 298 to 1,273 K, by x-ray diffraction", "source": "Achary et al., Journal of Physics and Chemistry of Solids, 2006", "remark": "Expansion usually quickens as a crystal warms, so a value that takes in higher temperatures tends to lie above the one at 300 K."}, {"quantity": "linear thermal expansion in the basal plane", "value": 13.5, "conditions": "in the basal plane, from 298 to 1,273 K, by x-ray diffraction", "source": "Achary et al., Journal of Physics and Chemistry of Solids, 2006", "remark": "Expansion usually quickens as a crystal warms, so a value that takes in higher temperatures tends to lie above the one at 300 K."}], "calculated": {"learned potentials": [{"method": "PET-MAD, quasi-harmonic to first order, on a structure that the potential relaxed and DFT didn't, at 300 K", "program": "the learned potential PET-MAD", "relaxed_again_from": "r²SCAN", "calculation": "quasi-harmonic phonons in a learned potential", "values": {"linear thermal expansion along c": 9.79, "linear thermal expansion in the basal plane": 11.8}, "vCPU_hours": 0.12, "longest_run": "The learned potential PET-MAD, relaxation, and quasi-harmonic phonons in supercells (12-atom unit cell): 99 s on 4 vCPUs (Intel Xeon)", "notes_on_the_results": {"notes": ["The axes are those of its cell in I4_1/a, with a = 5.22 and c = 11.43 Å. The values along them are very unsure: the length of our pulls alone can part two equivalent directions by 10 × 10⁻⁶/K, as it did when hcp Zr was treated as orthorhombic. It leaves out electrons, spins, defects, melting and other changes of phase, and any anharmonicity beyond the modes' shift with strain."]}}, {"method": "PET-OMAD, quasi-harmonic to first order, on a structure that the potential relaxed and DFT didn't, at 300 K", "program": "the learned potential PET-OMAD", "relaxed_again_from": "r²SCAN", "calculation": "quasi-harmonic phonons in a learned potential", "values": {"linear thermal expansion along c": 25.2, "linear thermal expansion in the basal plane": 11.5}, "vCPU_hours": 0.11, "longest_run": "The learned potential PET-OMAD, relaxation, and quasi-harmonic phonons in supercells (12-atom unit cell): 94 s on 4 vCPUs (AMD EPYC)", "notes_on_the_results": {"notes": ["The axes are those of its cell in I4_1/a, with a = 5.20 and c = 11.32 Å. The values along them are very unsure: the length of our pulls alone can part two equivalent directions by 10 × 10⁻⁶/K, as it did when hcp Zr was treated as orthorhombic."]}}, {"method": "PET-OMat, quasi-harmonic to first order, on a structure that the potential relaxed and DFT didn't, at 300 K", "program": "the learned potential PET-OMat", "relaxed_again_from": "r²SCAN", "calculation": "quasi-harmonic phonons in a learned potential", "values": {"linear thermal expansion along c": 24.3, "linear thermal expansion in the basal plane": 11.4}, "vCPU_hours": 0.088, "longest_run": "The learned potential PET-OMat, relaxation, and quasi-harmonic phonons in supercells (12-atom unit cell): 69 s on 4 vCPUs (Intel Xeon)", "notes_on_the_results": {"notes": ["The axes are those of its cell in I4_1/a, with a = 5.28 and c = 11.57 Å. The values along them are very unsure: the length of our pulls alone can part two equivalent directions by 10 × 10⁻⁶/K, as it did when hcp Zr was treated as orthorhombic. It leaves out electrons, spins, defects, melting and other changes of phase, and any anharmonicity beyond the modes' shift with strain."]}}], "GGAs": [{"method": "PBEsol, quasi-harmonic to first order, at 300 K, on the crystal relaxed again in that", "program": "The DFT code; the learned potential PET-OMAD; the learned potential PET-MAD; the learned potential PET-OMat", "relaxed_again_from": "r²SCAN", "calculation": "quasi-harmonic phonons", "notes": ["Learned potentials only chose its wavevectors and screened its stability."], "caution": "Some of these results are doubtful; see the notes after them.", "values": {"linear thermal expansion along c": 16.3, "linear thermal expansion in the basal plane": 12.2}, "vCPU_hours": 3.6, "longest_run": "PBEsol single point (24 atoms, 50 k-points): 41 s on 4 vCPUs (Intel Xeon)", "notes_on_the_results": {"notes": ["At 100 K these wavevectors give 7.3, which may be far off, since they stand poorly for the lowest modes."]}}], "meta-GGAs": [{"method": "r²SCAN, quasi-harmonic to first order, at 300 K", "program": "The DFT code; the learned potential PET-OMAD; the learned potential PET-MAD; the learned potential PET-OMat", "structure_from": "r²SCAN", "calculation": "quasi-harmonic phonons", "notes": ["Learned potentials only chose its wavevectors and screened its stability."], "caution": "Some of these results are doubtful; see the notes after them.", "values": {"linear thermal expansion along c": 15.3, "linear thermal expansion in the basal plane": 11.4}, "vCPU_hours": 6.1, "longest_run": "r²SCAN single point (24 atoms, 32 k-points): 99 s on 4 vCPUs (Intel Xeon)", "notes_on_the_results": {"notes": ["At 100 K these wavevectors give 6.7, which may be far off, since they stand poorly for the lowest modes."]}}]}}